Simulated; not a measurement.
{"formula": "HfPd3", "space_group": "P6_3/mmc", "property": "formation and cohesive energy", "units": {"formation energy": "eV per atom", "cohesive energy": "eV per atom"}, "notes": ["A measured enthalpy of formation is usually for about 298 K, and from the elements in their standard states. It includes zero-point motion and the heat that the compound and its elements take up from 0 K, which a calculated formation energy leaves out.", "The measured volume is a single paper's, mostly at room temperature, and other papers' can differ from it by 1 or 2%.", "The starting structure is a measured one from the Crystallography Open Database, with 16 atoms in the primitive cell.", "A method without structure_from relaxed the crystal itself. Its time sums all of its runs on this crystal, with any search of magnetic orders. A method with structure_from starts from that ground state, whose runs its time leaves out, and so does one with relaxed_again_from, which then relaxes the crystal by its own method. Runs on elements and free atoms, which many crystals share, are mostly left out too. Machines differ, so like runs' times can differ severalfold. K-points are counted before symmetry."], "notes_on_several_methods": [{"methods": ["r²SCAN in our DFT code", "r²SCAN in VASP 6.6.1", "r²SCAN+rVV10", "r²SCAN+rVV10, corrected for spin–orbit coupling", "r²SCAN, corrected for spin–orbit coupling"], "note": "In tests, the formation energies of hafnium's oxides and nitrides differed by up to 0.07 eV per atom between programs that used the same functional."}], "measured": [{"quantity": "enthalpy of formation", "value": -0.917, "conditions": "taken here to be of the form with space group P6_3/mmc", "source": "quoted by Surucu et al., Brazilian Journal of Physics, 2015"}, {"quantity": "cohesive energy", "value": 5.46, "conditions": "as an enthalpy, which we made from the first enthalpy of formation above and the elements' measured enthalpies of atomisation at 298 K", "source": "for the elements, Li, A Compendium of Geochemistry, 2000, Table I-2, mostly from the NBS tables of 1982", "remark": "Vibrations, and the free atoms' spin–orbit coupling, usually put such a value below the cohesive energy that is calculated without them, most of all with light or with heavy elements."}], "calculated": {"learned potentials": [{"method": "MACE-MPA-0 (a learned potential that was trained on PBE), at its own relaxed structure and not DFT's", "program": "UPET 0.3.1; MACE 0.3.16; ASE 3.30", "values": {"formation energy": -0.873}, "minus_measured": {"formation energy": 0.044}, "vCPU_hours": 0.61, "longest_run": "The learned potentials MACE-MPA-0, PET-MAD, PET-OMat and PET-OMATPES, relaxation in each (20 atoms): 58 s on 4 vCPUs (AMD EPYC)", "time_is_shared_with": ["PET-MAD", "PET-OMATPES", "PET-OMat"]}, {"method": "PET-MAD (a learned potential that was trained on r²SCAN), at its own relaxed structure and not DFT's", "program": "UPET 0.3.1; MACE 0.3.16; ASE 3.30", "values": {"formation energy": -0.873}, "minus_measured": {"formation energy": 0.044}, "vCPU_hours": 0.61, "longest_run": "The learned potentials MACE-MPA-0, PET-MAD, PET-OMat and PET-OMATPES, relaxation in each (20 atoms): 58 s on 4 vCPUs (AMD EPYC)", "time_is_shared_with": ["PET-OMATPES", "PET-OMat", "MACE-MPA-0"]}, {"method": "PET-OMat (a learned potential that was trained on PBE), at its own relaxed structure and not DFT's", "program": "UPET 0.3.1; MACE 0.3.16; ASE 3.30", "values": {"formation energy": -0.869}, "minus_measured": {"formation energy": 0.048}, "vCPU_hours": 0.61, "longest_run": "The learned potentials MACE-MPA-0, PET-MAD, PET-OMat and PET-OMATPES, relaxation in each (20 atoms): 58 s on 4 vCPUs (AMD EPYC)", "time_is_shared_with": ["PET-MAD", "PET-OMATPES", "MACE-MPA-0"]}, {"method": "PET-OMATPES (a learned potential that was trained on r²SCAN), at its own relaxed structure and not DFT's", "program": "UPET 0.3.1; MACE 0.3.16; ASE 3.30", "values": {"formation energy": -0.893}, "minus_measured": {"formation energy": 0.024}, "vCPU_hours": 0.61, "longest_run": "The learned potentials MACE-MPA-0, PET-MAD, PET-OMat and PET-OMATPES, relaxation in each (20 atoms): 58 s on 4 vCPUs (AMD EPYC)", "time_is_shared_with": ["PET-MAD", "PET-OMat", "MACE-MPA-0"]}], "the local density approximation": [{"method": "LDA", "program": "our DFT code", "notes": ["Its PAW files were made for PBE, and in tests two programs' LDA formation energies typically differed by 0.01 eV per atom, and by 0.02 in oxides."], "values": {"formation energy": -0.924}, "minus_measured": {"formation energy": -0.007}, "volume_above_measured_percent": -3.2, "vCPU_hours": 0.2, "longest_run": "Our DFT code, LDA single point (16 atoms, 486 k-points): 37 s on 4 vCPUs (Intel Xeon)"}], "GGAs": [{"method": "AM05", "program": "VASP 6.6.1", "values": {"formation energy": -0.907}, "minus_measured": {"formation energy": 0.01}, "volume_above_measured_percent": -1.2}, {"method": "BLYP", "program": "our DFT code", "notes": ["Its formation energy is from hcp Hf (space group P6_3/mmc) and fcc Pd (space group Fm-3m, ferromagnetic in BLYP, unlike the real metal)."], "values": {"formation energy": -0.838}, "minus_measured": {"formation energy": 0.079}, "volume_above_measured_percent": 9.1, "vCPU_hours": 0.22, "longest_run": "Our DFT code, BLYP relaxation (16 atoms, 196 k-points, 6 steps): 42 s on 4 vCPUs (Intel Xeon)"}, {"method": "PBE", "program": "VASP 6.6.1", "notes": ["Its formation energy is from hcp Hf (space group P6_3/mmc) and fcc Pd (space group Fm-3m, ferromagnetic in PBE, unlike the real metal)."], "values": {"formation energy": -0.871}, "minus_measured": {"formation energy": 0.046}, "volume_above_measured_percent": 3.6}, {"method": "PBE", "program": "our DFT code", "values": {"formation energy": -0.863}, "minus_measured": {"formation energy": 0.054}, "volume_above_measured_percent": 3.9, "vCPU_hours": 0.2, "longest_run": "Our DFT code, PBE relaxation (16 atoms, 196 k-points, 5 steps): 36 s on 4 vCPUs (Intel Xeon)"}, {"method": "PBEsol", "program": "our DFT code", "values": {"formation energy": -0.9}, "minus_measured": {"formation energy": 0.017}, "volume_above_measured_percent": -0.6, "vCPU_hours": 0.2, "longest_run": "Our DFT code, PBEsol relaxation (16 atoms, 196 k-points, 5 steps): 33 s on 4 vCPUs (Intel Xeon)"}, {"method": "PBEsol", "program": "VASP 6.6.1", "values": {"formation energy": -0.912}, "minus_measured": {"formation energy": 0.005}, "volume_above_measured_percent": -0.8, "notes_on_the_results": {"notes": ["Its formation energy is from hcp Hf (space group P6_3/mmc) and fcc Pd (space group Fm-3m, ferromagnetic in PBEsol, unlike the real metal)."]}}, {"method": "revPBE", "program": "our DFT code", "values": {"formation energy": -0.846}, "minus_measured": {"formation energy": 0.071}, "volume_above_measured_percent": 5.7, "vCPU_hours": 0.35, "longest_run": "Our DFT code, revPBE single point with band energies (16 atoms, 245 k-points, bands at 90 k-points): 41 s on 16 vCPUs (Intel Xeon)", "notes_on_the_results": {"notes": ["Its formation energy is from hcp Hf (space group P6_3/mmc) and fcc Pd (space group Fm-3m, ferromagnetic in revPBE, unlike the real metal)."]}}, {"method": "RPBE", "program": "our DFT code", "notes": ["Its formation energy is from hcp Hf (space group P6_3/mmc) and fcc Pd (space group Fm-3m, ferromagnetic in RPBE, unlike the real metal)."], "values": {"formation energy": -0.839}, "minus_measured": {"formation energy": 0.078}, "volume_above_measured_percent": 6.4, "vCPU_hours": 0.21, "longest_run": "Our DFT code, RPBE relaxation (16 atoms, 196 k-points, 6 steps): 41 s on 4 vCPUs (Intel Xeon)"}], "GGAs with dispersion forces": [{"method": "BEEF-vdW", "program": "VASP 6.6.1", "notes": ["Its formation energy is from hcp Hf (space group P6_3/mmc) and fcc Pd (space group Fm-3m, ferromagnetic in BEEF-vdW, unlike the real metal)."], "values": {"formation energy": -0.827}, "minus_measured": {"formation energy": 0.09}, "volume_above_measured_percent": 5.4}, {"method": "optB86b-vdW", "program": "VASP 6.6.1", "values": {"formation energy": -0.895}, "minus_measured": {"formation energy": 0.022}, "volume_above_measured_percent": 1.1, "notes_on_the_results": {"notes": ["Its formation energy is from hcp Hf (space group P6_3/mmc) and fcc Pd (space group Fm-3m, ferromagnetic in optB86b-vdW, unlike the real metal)."]}}, {"method": "optB88-vdW", "program": "VASP 6.6.1", "values": {"formation energy": -0.884}, "minus_measured": {"formation energy": 0.033}, "volume_above_measured_percent": 3.1, "notes_on_the_results": {"notes": ["Its formation energy is from hcp Hf (space group P6_3/mmc) and fcc Pd (space group Fm-3m, ferromagnetic in optB88-vdW, unlike the real metal)."]}}, {"method": "PBE+D3", "program": "our DFT code", "values": {"formation energy": -0.884}, "minus_measured": {"formation energy": 0.033}, "volume_above_measured_percent": 0.3, "vCPU_hours": 0.24, "longest_run": "Our DFT code, PBE+D3 relaxation (16 atoms, 196 k-points, 5 steps): 33 s on 4 vCPUs (Intel Xeon)"}, {"method": "rev-vdW-DF2", "program": "VASP 6.6.1", "values": {"formation energy": -0.895}, "minus_measured": {"formation energy": 0.022}, "volume_above_measured_percent": 1.4, "notes_on_the_results": {"notes": ["Its formation energy is from hcp Hf (space group P6_3/mmc) and fcc Pd (space group Fm-3m, ferromagnetic in rev-vdW-DF2, unlike the real metal)."]}}, {"method": "revPBE+D3", "program": "our DFT code", "values": {"formation energy": -0.88}, "minus_measured": {"formation energy": 0.037}, "volume_above_measured_percent": -1.2, "vCPU_hours": 0.22, "longest_run": "Our DFT code, revPBE+D3 relaxation (16 atoms, 196 k-points, 6 steps): 37 s on 4 vCPUs (Intel Xeon)"}, {"method": "rVV10", "program": "VASP 6.6.1", "values": {"formation energy": -0.845}, "minus_measured": {"formation energy": 0.072}, "volume_above_measured_percent": 5.9, "notes_on_the_results": {"notes": ["Its formation energy is from hcp Hf (space group P6_3/mmc) and fcc Pd (space group Fm-3m, ferromagnetic in rVV10, unlike the real metal)."]}}, {"method": "vdW-DF-cx", "program": "VASP 6.6.1", "values": {"formation energy": -0.907}, "minus_measured": {"formation energy": 0.01}, "volume_above_measured_percent": -0.4}, {"method": "vdW-DF2", "program": "VASP 6.6.1", "values": {"formation energy": -0.791}, "minus_measured": {"formation energy": 0.126}, "volume_above_measured_percent": 12.5, "notes_on_the_results": {"notes": ["Its formation energy is from hcp Hf (space group P6_3/mmc) and fcc Pd (space group Fm-3m, ferromagnetic in vdW-DF2, unlike the real metal)."]}}, {"method": "vdW-DF3-opt2", "program": "VASP 6.6.1", "values": {"formation energy": -0.898}, "minus_measured": {"formation energy": 0.019}, "volume_above_measured_percent": 1.1, "notes_on_the_results": {"notes": ["Its formation energy is from hcp Hf (space group P6_3/mmc) and fcc Pd (space group Fm-3m, ferromagnetic in vdW-DF3-opt2, unlike the real metal)."]}}, {"method": "BEEF-vdW, with its ensemble's spread", "program": "VASP 6.6.1", "relaxed_again_from": "r²SCAN", "uncertainty_of_the_calculation": {"formation energy": 0.09}, "values": {"formation energy": -0.827}, "minus_measured": {"formation energy": 0.09}}], "meta-GGAs": [{"method": "LAK", "program": "VASP 6.6.1", "notes": ["Its formation energy is from hcp Hf (space group P6_3/mmc) and fcc Pd (space group Fm-3m, ferromagnetic in LAK, unlike the real metal)."], "values": {"formation energy": -0.726}, "minus_measured": {"formation energy": 0.191}, "volume_above_measured_percent": 6.9}, {"method": "MS2", "program": "VASP 6.6.1", "values": {"formation energy": -0.888}, "minus_measured": {"formation energy": 0.029}, "volume_above_measured_percent": -0.7, "notes_on_the_results": {"notes": ["Its formation energy is from hcp Hf (space group P6_3/mmc) and fcc Pd (space group Fm-3m, ferromagnetic in MS2, unlike the real metal)."]}}, {"method": "OFR2", "program": "VASP 6.6.1", "notes": ["In our tests this functional took one or more elements, which it isn't run on, to energies that seem too low by over 0.1 eV per atom. A compound could do the same."], "values": {"formation energy": -0.887}, "minus_measured": {"formation energy": 0.03}, "volume_above_measured_percent": -0.4, "notes_on_the_results": {"notes": ["Its formation energy is from hcp Hf (space group P6_3/mmc) and fcc Pd (space group Fm-3m, ferromagnetic in OFR2, unlike the real metal)."]}}, {"method": "revTPSS", "program": "VASP 6.6.1", "notes": ["In our tests this functional took one or more elements, which it isn't run on, to energies that seem too low by over 0.1 eV per atom. A compound could do the same."], "values": {"formation energy": -0.895}, "minus_measured": {"formation energy": 0.022}, "volume_above_measured_percent": -0.6, "notes_on_the_results": {"notes": ["Its formation energy is from hcp Hf (space group P6_3/mmc) and fcc Pd (space group Fm-3m, ferromagnetic in revTPSS, unlike the real metal)."]}}, {"method": "r²SCAN", "program": "our DFT code", "values": {"formation energy": -0.881, "cohesive energy": 5.55}, "minus_measured": {"formation energy": 0.036, "cohesive energy": 0.09}, "volume_above_measured_percent": 1.3, "vCPU_hours": 0.31, "longest_run": "Our DFT code, r²SCAN single point (16 atoms, 486 k-points): 33 s on 4 vCPUs (AMD EPYC)"}, {"method": "r²SCAN", "program": "VASP 6.6.1", "values": {"formation energy": -0.892, "cohesive energy": 5.57}, "minus_measured": {"formation energy": 0.025, "cohesive energy": 0.11}, "volume_above_measured_percent": 1.0}, {"method": "r²SCAN", "program": "ABINIT 10.8.3", "values": {"formation energy": -0.884}, "minus_measured": {"formation energy": 0.033}, "volume_above_measured_percent": 1.5}, {"method": "r²SCAN+D3", "program": "our DFT code", "values": {"formation energy": -0.893}, "minus_measured": {"formation energy": 0.024}, "volume_above_measured_percent": -0.3, "vCPU_hours": 0.27, "longest_run": "Our DFT code, r²SCAN+D3 single point (16 atoms, 196 k-points, spin-polarised, light settings): 40 s on 4 vCPUs (Intel Xeon)", "notes_on_the_results": {"notes": ["Its formation energy is from hcp Hf (space group P6_3/mmc) and fcc Pd (space group Fm-3m, ferromagnetic in r²SCAN+D3, unlike the real metal; the moments lower it by about 10 meV per atom)."]}}, {"method": "r²SCAN+D4", "program": "our DFT code", "values": {"formation energy": -0.88}, "minus_measured": {"formation energy": 0.037}, "volume_above_measured_percent": 0.7, "vCPU_hours": 0.47, "longest_run": "Our DFT code, r²SCAN+D4 single point with band energies (16 atoms, 245 k-points, bands at 90 k-points): 42 s on 16 vCPUs (Intel Xeon)", "notes_on_the_results": {"notes": ["Its formation energy is from hcp Hf (space group P6_3/mmc) and fcc Pd (space group Fm-3m, ferromagnetic in r²SCAN+D4, unlike the real metal; the moments lower it by about 10 meV per atom)."]}}, {"method": "r²SCAN+rVV10", "program": "our DFT code", "values": {"formation energy": -0.893, "cohesive energy": 5.9}, "minus_measured": {"formation energy": 0.024, "cohesive energy": 0.44}, "volume_above_measured_percent": 0.1, "vCPU_hours": 0.43, "longest_run": "Our DFT code, r²SCAN+rVV10 single point (16 atoms, 486 k-points): 30 s on 16 vCPUs (Intel Xeon)", "notes_on_the_results": {"notes": ["Its formation energy is from hcp Hf (space group P6_3/mmc) and fcc Pd (space group Fm-3m, ferromagnetic in r²SCAN+rVV10, unlike the real metal; the moments lower it by about 10 meV per atom)."]}}, {"method": "r²SCAN-L", "program": "VASP 6.6.1", "notes": ["In our tests this functional took one or more elements, which it isn't run on, to energies that seem too low by over 0.1 eV per atom. A compound could do the same."], "values": {"formation energy": -0.825}, "minus_measured": {"formation energy": 0.092}, "volume_above_measured_percent": 3.2, "notes_on_the_results": {"notes": ["Its formation energy is from hcp Hf (space group P6_3/mmc) and fcc Pd (space group Fm-3m, ferromagnetic in r²SCAN-L, unlike the real metal)."]}}, {"method": "SCAN", "program": "VASP 6.6.1", "notes": ["Its formation energy is from hcp Hf (space group P6_3/mmc) and fcc Pd (space group Fm-3m, ferromagnetic in SCAN, unlike the real metal)."], "values": {"formation energy": -0.917}, "minus_measured": {"formation energy": 0.0}, "volume_above_measured_percent": -0.6}, {"method": "r²SCAN+rVV10, corrected for spin–orbit coupling", "program": "our DFT code", "structure_from": "r²SCAN+rVV10", "spin_orbit_shift_from": {"formation energy": "r²SCAN+rVV10+SOC in our DFT code", "cohesive energy": "r²SCAN+rVV10+SOC in our DFT code"}, "values": {"formation energy": -0.893}, "minus_measured": {"formation energy": 0.024}, "vCPU_hours": 0.59, "longest_run": "Our DFT code, r²SCAN+rVV10+SOC single point with density of states (16 atoms, 108 k-points, 864-point k-mesh for the density of states): 2.2 min on 16 vCPUs (Intel Xeon)", "notes_on_the_results": {"notes": ["Its formation energy is from hcp Hf (space group P6_3/mmc) and fcc Pd (space group Fm-3m, ferromagnetic in r²SCAN+rVV10, unlike the real metal; the moments lower it by about 10 meV per atom)."]}}, {"method": "r²SCAN, corrected for spin–orbit coupling", "program": "our DFT code", "structure_from": "r²SCAN", "spin_orbit_shift_from": {"formation energy": "r²SCAN+SOC in our DFT code", "cohesive energy": "r²SCAN+SOC in our DFT code"}, "values": {"formation energy": -0.881}, "minus_measured": {"formation energy": 0.036}, "vCPU_hours": 0.28, "longest_run": "Our DFT code, r²SCAN+SOC single point with density of states (16 atoms, 100 k-points, 800-point k-mesh for the density of states): 63 s on 16 vCPUs (AMD EPYC)"}], "hybrid functionals": [{"method": "B3LYP", "program": "our DFT code", "values": {"formation energy": -0.978}, "minus_measured": {"formation energy": -0.061}, "volume_above_measured_percent": 6.0, "vCPU_hours": 7.3, "longest_run": "Our DFT code, B3LYP relaxation (16 atoms, 75 k-points, 6 steps): 5.1 min on 32 vCPUs (Intel Xeon)", "notes_on_the_results": {"notes": ["Its formation energy is from hcp Hf (space group P6_3/mmc) and fcc Pd (space group Fm-3m, ferromagnetic in the lowest state that our search found in B3LYP, unlike the real metal)."]}}, {"method": "HSE06", "program": "our DFT code", "notes": ["Its formation energy is from hcp Hf (space group P6_3/mmc) and fcc Pd (space group Fm-3m, ferromagnetic in the lowest state that our search found in HSE06, unlike the real metal; the moments lower it by about 50 meV per atom)."], "values": {"formation energy": -1.003}, "minus_measured": {"formation energy": -0.086}, "volume_above_measured_percent": 1.3, "vCPU_hours": 3.7, "longest_run": "Our DFT code, HSE06 single point (16 atoms, 75 k-points, spin-polarised): 2.9 min on 32 vCPUs (Intel Xeon)"}, {"method": "HSE06+D3", "program": "our DFT code", "values": {"formation energy": -1.05}, "minus_measured": {"formation energy": -0.133}, "volume_above_measured_percent": -3.2, "vCPU_hours": 5.8, "longest_run": "Our DFT code, HSE06+D3 relaxation (16 atoms, 75 k-points, 5 steps): 4.4 min on 32 vCPUs (Intel Xeon)", "notes_on_the_results": {"notes": ["Its formation energy is from hcp Hf (space group P6_3/mmc) and fcc Pd (space group Fm-3m, ferromagnetic in the lowest state that our search found in HSE06+D3, unlike the real metal; the moments lower it by about 50 meV per atom)."]}}, {"method": "HSEsol", "program": "our DFT code", "values": {"formation energy": -1.035}, "minus_measured": {"formation energy": -0.118}, "volume_above_measured_percent": -1.5, "vCPU_hours": 5.3, "longest_run": "Our DFT code, HSEsol single point (16 atoms, 75 k-points, spin-polarised): 2.9 min on 32 vCPUs (Intel Xeon)", "notes_on_the_results": {"notes": ["Its formation energy is from hcp Hf (space group P6_3/mmc) and fcc Pd (space group Fm-3m, ferromagnetic in the lowest state that our search found in HSEsol, unlike the real metal)."]}}, {"method": "PBE0", "program": "our DFT code", "values": {"formation energy": -1.031}, "minus_measured": {"formation energy": -0.114}, "volume_above_measured_percent": 1.4, "vCPU_hours": 8.1, "longest_run": "Our DFT code, PBE0 relaxation (16 atoms, 75 k-points, 4 steps): 6.2 min on 32 vCPUs (AMD EPYC)", "notes_on_the_results": {"notes": ["Its formation energy is from hcp Hf (space group P6_3/mmc) and fcc Pd (space group Fm-3m, ferromagnetic in the lowest state that our search found in PBE0, unlike the real metal)."]}}, {"method": "r²SCAN0", "program": "our DFT code", "values": {"formation energy": -1.04}, "minus_measured": {"formation energy": -0.123}, "volume_above_measured_percent": 0.0, "vCPU_hours": 4.5, "longest_run": "Our DFT code, r²SCAN0 relaxation (16 atoms, 75 k-points, 5 steps): 3.0 min on 32 vCPUs (AMD EPYC)", "notes_on_the_results": {"notes": ["Its formation energy is from hcp Hf (space group P6_3/mmc) and fcc Pd (space group Fm-3m, ferromagnetic in the lowest state that our search found in r²SCAN0, unlike the real metal)."]}}, {"method": "r²SCANh", "program": "our DFT code", "values": {"formation energy": -0.948}, "minus_measured": {"formation energy": -0.031}, "volume_above_measured_percent": 0.7, "vCPU_hours": 4.9, "longest_run": "Our DFT code, r²SCANh single point (16 atoms, 75 k-points, spin-polarised): 3.6 min on 32 vCPUs (Intel Xeon)", "notes_on_the_results": {"notes": ["Its formation energy is from hcp Hf (space group P6_3/mmc) and fcc Pd (space group Fm-3m, ferromagnetic in the lowest state that our search found in r²SCANh, unlike the real metal)."]}}, {"method": "HSE06, corrected for spin–orbit coupling", "program": "our DFT code", "structure_from": "HSE06", "spin_orbit_shift_from": {"formation energy": "r²SCAN+SOC in our DFT code"}, "notes": ["Its formation energy is from hcp Hf (space group P6_3/mmc) and fcc Pd (space group Fm-3m, ferromagnetic in the lowest state that our search found in HSE06, unlike the real metal; the moments lower it by about 50 meV per atom)."], "values": {"formation energy": -1.002}, "minus_measured": {"formation energy": -0.085}, "vCPU_hours": 0.28, "longest_run": "Our DFT code, r²SCAN+SOC single point with density of states (16 atoms, 100 k-points, 800-point k-mesh for the density of states): 63 s on 16 vCPUs (AMD EPYC)"}], "the RPA": [{"method": "RPA", "program": "VASP 6.6.1", "structure_from": "r²SCAN", "uncertainty_of_the_calculation": {"formation energy": 0.03, "cohesive energy": 0.11}, "notes": ["The RPA's orbitals, r²SCAN's and not PBEsol's, were chosen here partly because they matched measured energies and volumes slightly better, in tests that may have included this crystal."], "values": {"formation energy": -0.92, "cohesive energy": 5.18}, "minus_measured": {"formation energy": 0.0, "cohesive energy": -0.28}}]}, "without_a_value": [{"methods": ["HSE06 in VASP"], "why": "It gave no result. The cell is over our size limit for HSE06 in VASP, which counts its volume, electrons and k-points."}, {"methods": ["AFQMC on cohesion, on r²SCAN in our DFT code"], "why": "Our set-up doesn't run it: This set-up of AFQMC has no energy for a free atom of Pd."}, {"methods": ["diffusion Monte Carlo on cohesion, on r²SCAN in our DFT code"], "why": "Our set-up doesn't run it: This tool has no energy for a free atom of Hf."}], "notes_on_the_results": {"notes_on_several_methods": [{"methods": ["r²SCAN", "r²SCAN, corrected for spin–orbit coupling"], "note": "Its formation energy is from hcp Hf (space group P6_3/mmc) and fcc Pd (space group Fm-3m, ferromagnetic in r²SCAN, unlike the real metal; the moments lower it by about 10 meV per atom)."}]}}